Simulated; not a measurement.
{"formula": "Ni2NbSn", "space_group": "Fm-3m", "property": "cell", "units": {"volume": "Å³ per atom", "a": "Å"}, "notes": ["The measured volume is a single paper's, mostly at room temperature, and other papers' can differ from it by 1 or 2%.", "A calculated cell leaves out zero-point and thermal expansion, unless its method names them.", "The starting structure is a measured one from the Crystallography Open Database, with 4 atoms in the primitive cell.", "A method without structure_from relaxed the crystal itself. Its time sums all of its runs on this crystal, with any search of magnetic orders. A method with structure_from starts from that ground state, whose runs its time leaves out, and so does one with relaxed_again_from, which then relaxes the crystal by its own method. Runs on elements and free atoms, which many crystals share, are mostly left out too. Machines differ, so like runs' times can differ severalfold. K-points are counted before symmetry."], "measured": [{"quantity": "volume", "value": 14.74, "conditions": "at an unlisted temperature", "source": "Wernick et al., Materials Letters 2, 90, 1983; COD 1539316"}, {"quantity": "a", "value": 6.179, "conditions": "at an unlisted temperature", "source": "Wernick et al., Materials Letters 2, 90, 1983; COD 1539316"}], "calculated": {"the local density approximation": [{"method": "LDA", "program": "our DFT code", "values": {"volume": 13.94, "a": 6.064}, "minus_measured": {"volume": -0.8, "a": -0.115}, "volume_above_measured_percent": -5.5, "vCPU_hours": 0.089, "longest_run": "Our DFT code, LDA single point (8 atoms, 256 k-points, spin-polarised, light settings): 12 s on 4 vCPUs (Intel Xeon)"}], "GGAs": [{"method": "AM05", "program": "VASP 6.6.1", "values": {"volume": 14.27, "a": 6.111}, "minus_measured": {"volume": -0.47, "a": -0.068}, "volume_above_measured_percent": -3.2}, {"method": "BLYP", "program": "our DFT code", "values": {"volume": 15.61, "a": 6.298}, "minus_measured": {"volume": 0.87, "a": 0.119}, "volume_above_measured_percent": 5.9, "vCPU_hours": 0.086, "longest_run": "Our DFT code, BLYP single point (8 atoms, 256 k-points, spin-polarised, light settings): 13 s on 4 vCPUs (Intel Xeon)"}, {"method": "PBE", "program": "our DFT code", "values": {"volume": 14.9, "a": 6.2}, "minus_measured": {"volume": 0.16, "a": 0.021}, "volume_above_measured_percent": 1.0, "vCPU_hours": 0.084, "longest_run": "Our DFT code, PBE single point (8 atoms, 256 k-points, spin-polarised, light settings): 16 s on 4 vCPUs (Intel Xeon)"}, {"method": "PBEsol", "program": "our DFT code", "values": {"volume": 14.32, "a": 6.118}, "minus_measured": {"volume": -0.42, "a": -0.061}, "volume_above_measured_percent": -2.9, "vCPU_hours": 0.087, "longest_run": "Our DFT code, PBEsol relaxation (4 atoms, 15×15×15 k-mesh, 4 steps): 17 s on 4 vCPUs (Intel Xeon)"}, {"method": "revPBE", "program": "our DFT code", "values": {"volume": 15.13, "a": 6.233}, "minus_measured": {"volume": 0.39, "a": 0.054}, "volume_above_measured_percent": 2.6, "vCPU_hours": 0.086, "longest_run": "Our DFT code, revPBE single point (8 atoms, 256 k-points, spin-polarised, light settings): 12 s on 4 vCPUs (Intel Xeon)"}, {"method": "RPBE", "program": "our DFT code", "values": {"volume": 15.23, "a": 6.246}, "minus_measured": {"volume": 0.49, "a": 0.067}, "volume_above_measured_percent": 3.3, "vCPU_hours": 0.084, "longest_run": "Our DFT code, RPBE single point (8 atoms, 256 k-points, spin-polarised, light settings): 15 s on 4 vCPUs (Intel Xeon)"}], "GGAs with dispersion forces": [{"method": "BEEF-vdW", "program": "VASP 6.6.1", "values": {"volume": 15.07, "a": 6.224}, "minus_measured": {"volume": 0.33, "a": 0.045}, "volume_above_measured_percent": 2.2}, {"method": "optB86b-vdW", "program": "VASP 6.6.1", "values": {"volume": 14.59, "a": 6.158}, "minus_measured": {"volume": -0.15, "a": -0.021}, "volume_above_measured_percent": -1.0}, {"method": "optB88-vdW", "program": "VASP 6.6.1", "values": {"volume": 14.85, "a": 6.194}, "minus_measured": {"volume": 0.11, "a": 0.015}, "volume_above_measured_percent": 0.7}, {"method": "PBE+D3", "program": "our DFT code", "values": {"volume": 14.39, "a": 6.129}, "minus_measured": {"volume": -0.35, "a": -0.05}, "volume_above_measured_percent": -2.4, "vCPU_hours": 0.084, "longest_run": "Our DFT code, PBE+D3 relaxation (4 atoms, 15×15×15 k-mesh, 4 steps): 14 s on 4 vCPUs (Intel Xeon)"}, {"method": "rev-vdW-DF2", "program": "VASP 6.6.1", "values": {"volume": 14.63, "a": 6.163}, "minus_measured": {"volume": -0.11, "a": -0.016}, "volume_above_measured_percent": -0.8}, {"method": "revPBE+D3", "program": "our DFT code", "values": {"volume": 14.17, "a": 6.097}, "minus_measured": {"volume": -0.57, "a": -0.082}, "volume_above_measured_percent": -3.9, "vCPU_hours": 0.073, "longest_run": "Our DFT code, revPBE+D3 relaxation (4 atoms, 16×16×16 k-mesh, 4 steps): 10 s on 4 vCPUs (Intel Xeon)"}, {"method": "rVV10", "program": "VASP 6.6.1", "values": {"volume": 15.17, "a": 6.238}, "minus_measured": {"volume": 0.43, "a": 0.059}, "volume_above_measured_percent": 2.9}, {"method": "vdW-DF-cx", "program": "VASP 6.6.1", "values": {"volume": 14.4, "a": 6.13}, "minus_measured": {"volume": -0.34, "a": -0.049}, "volume_above_measured_percent": -2.3}, {"method": "vdW-DF2", "program": "VASP 6.6.1", "values": {"volume": 16.04, "a": 6.355}, "minus_measured": {"volume": 1.3, "a": 0.176}, "volume_above_measured_percent": 8.8}, {"method": "vdW-DF3-opt2", "program": "VASP 6.6.1", "values": {"volume": 14.59, "a": 6.157}, "minus_measured": {"volume": -0.15, "a": -0.022}, "volume_above_measured_percent": -1.0}], "meta-GGAs": [{"method": "LAK", "program": "VASP 6.6.1", "values": {"volume": 15.24, "a": 6.248}, "minus_measured": {"volume": 0.5, "a": 0.069}, "volume_above_measured_percent": 3.4}, {"method": "MS2", "program": "VASP 6.6.1", "values": {"volume": 14.37, "a": 6.126}, "minus_measured": {"volume": -0.37, "a": -0.053}, "volume_above_measured_percent": -2.5}, {"method": "r²SCAN", "program": "our DFT code", "values": {"volume": 14.53, "a": 6.149}, "minus_measured": {"volume": -0.21, "a": -0.03}, "volume_above_measured_percent": -1.5, "vCPU_hours": 0.1, "longest_run": "Our DFT code, r²SCAN relaxation (4 atoms, 15×15×15 k-mesh, 4 steps): 17 s on 4 vCPUs (Intel Xeon)"}, {"method": "r²SCAN", "program": "VASP 6.6.1", "values": {"volume": 14.54, "a": 6.15}, "minus_measured": {"volume": -0.2, "a": -0.029}, "volume_above_measured_percent": -1.4}, {"method": "r²SCAN+D3", "program": "our DFT code", "values": {"volume": 14.31, "a": 6.118}, "minus_measured": {"volume": -0.43, "a": -0.061}, "volume_above_measured_percent": -2.9, "vCPU_hours": 0.094, "longest_run": "Our DFT code, r²SCAN+D3 single point (8 atoms, 256 k-points, spin-polarised, light settings): 15 s on 4 vCPUs (Intel Xeon)"}, {"method": "r²SCAN+D4", "program": "our DFT code", "values": {"volume": 14.42, "a": 6.134}, "minus_measured": {"volume": -0.32, "a": -0.045}, "volume_above_measured_percent": -2.2, "vCPU_hours": 0.083, "longest_run": "Our DFT code, r²SCAN+D4 relaxation (4 atoms, 15×15×15 k-mesh, 4 steps): 11 s on 4 vCPUs (Intel Xeon)"}, {"method": "r²SCAN+rVV10", "program": "our DFT code", "values": {"volume": 14.39, "a": 6.13}, "minus_measured": {"volume": -0.35, "a": -0.049}, "volume_above_measured_percent": -2.4, "vCPU_hours": 0.12, "longest_run": "Our DFT code, r²SCAN+rVV10 relaxation (4 atoms, 9×9×9 k-mesh, 5 steps): 10 s on 4 vCPUs (Intel Xeon)"}], "hybrid functionals": [{"method": "B3LYP", "program": "our DFT code", "values": {"volume": 15.0, "a": 6.215}, "minus_measured": {"volume": 0.26, "a": 0.036}, "volume_above_measured_percent": 1.8, "vCPU_hours": 1.0, "longest_run": "Our DFT code, B3LYP relaxation (4 atoms, 7×7×7 k-mesh, 5 steps): 79 s on 16 vCPUs (AMD EPYC)"}, {"method": "HSE06", "program": "our DFT code", "values": {"volume": 14.41, "a": 6.132}, "minus_measured": {"volume": -0.33, "a": -0.047}, "volume_above_measured_percent": -2.3, "vCPU_hours": 0.64, "longest_run": "Our DFT code, HSE06 relaxation (4 atoms, 7×7×7 k-mesh, 4 steps): 39 s on 16 vCPUs (AMD EPYC)"}, {"method": "HSE06+D3", "program": "our DFT code", "values": {"volume": 13.79, "a": 6.043}, "minus_measured": {"volume": -0.95, "a": -0.136}, "volume_above_measured_percent": -6.5, "vCPU_hours": 0.9, "longest_run": "Our DFT code, HSE06+D3 relaxation (4 atoms, 7×7×7 k-mesh, 5 steps): 77 s on 16 vCPUs (AMD EPYC)"}, {"method": "HSEsol", "program": "our DFT code", "values": {"volume": 14.04, "a": 6.08}, "minus_measured": {"volume": -0.7, "a": -0.099}, "volume_above_measured_percent": -4.7, "vCPU_hours": 0.94, "longest_run": "Our DFT code, HSEsol relaxation (4 atoms, 7×7×7 k-mesh, 5 steps): 84 s on 16 vCPUs (Intel Xeon)"}, {"method": "PBE0", "program": "our DFT code", "values": {"volume": 14.4, "a": 6.131}, "minus_measured": {"volume": -0.34, "a": -0.048}, "volume_above_measured_percent": -2.3, "vCPU_hours": 1.3, "longest_run": "Our DFT code, PBE0 single point (4 atoms, 7×7×7 k-mesh, spin-polarised): 79 s on 16 vCPUs (Intel Xeon)"}, {"method": "r²SCAN0", "program": "our DFT code", "values": {"volume": 14.21, "a": 6.104}, "minus_measured": {"volume": -0.53, "a": -0.075}, "volume_above_measured_percent": -3.6, "vCPU_hours": 1.1, "longest_run": "Our DFT code, r²SCAN0 relaxation (4 atoms, 7×7×7 k-mesh, 5 steps): 75 s on 16 vCPUs (AMD EPYC)"}, {"method": "r²SCANh", "program": "our DFT code", "values": {"volume": 14.39, "a": 6.13}, "minus_measured": {"volume": -0.35, "a": -0.049}, "volume_above_measured_percent": -2.4, "vCPU_hours": 0.68, "longest_run": "Our DFT code, r²SCANh single point (4 atoms, 7×7×7 k-mesh, spin-polarised): 46 s on 16 vCPUs (Intel Xeon)"}]}, "without_a_value": [{"methods": ["PBE+U in our DFT code"], "why": "Our set-up doesn't run it: PBE+U's Hubbard U and elements' energies were fitted to oxides, and don't hold in an alloy."}, {"methods": ["SCAN in VASP"], "why": "Our set-up doesn't run it."}, {"methods": ["revTPSS in VASP"], "why": "Our set-up doesn't run it."}, {"methods": ["OFR2 in VASP"], "why": "It gave no result. The electrons did not reach self-consistency."}]}